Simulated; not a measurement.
{"formula": "RbBa2P5O15", "space_group": "Pc", "property": "cell", "units": {"volume": "Å³ per atom", "a": "Å", "b": "Å", "c": "Å", "β": "degrees"}, "notes": ["The measured volume is a single paper's, mostly at room temperature, and other papers' can differ from it by 1 or 2%.", "A calculated cell leaves out zero-point and thermal expansion, unless its method names them.", "The starting structure is a measured one from the Crystallography Open Database, with 46 atoms in the primitive cell.", "The measured cell has been carried to the calculated one's setting, which needn't be its paper's.", "A method without structure_from relaxed the crystal itself. Its time sums all of its runs on this crystal, with any search of magnetic orders. A method with structure_from starts from that ground state, whose runs its time leaves out, and so does one with relaxed_again_from, which then relaxes the crystal by its own method. Runs on elements and free atoms, which many crystals share, are mostly left out too. Machines differ, so like runs' times can differ severalfold. K-points are counted before symmetry."], "measured": [{"quantity": "volume", "value": 14.94, "conditions": "at 173 K", "source": "Zhao et al., Journal of the American Chemical Society, 2014; COD 4121993"}, {"quantity": "a", "value": 8.681, "conditions": "at 173 K", "source": "Zhao et al., Journal of the American Chemical Society, 2014; COD 4121993"}, {"quantity": "b", "value": 7.312, "conditions": "at 173 K", "source": "Zhao et al., Journal of the American Chemical Society, 2014; COD 4121993"}, {"quantity": "c", "value": 13.837, "conditions": "at 173 K", "source": "Zhao et al., Journal of the American Chemical Society, 2014; COD 4121993"}, {"quantity": "β", "value": 128.5, "conditions": "at 173 K", "source": "Zhao et al., Journal of the American Chemical Society, 2014; COD 4121993"}], "calculated": {"the local density approximation": [{"method": "LDA", "program": "our DFT code", "values": {"volume": 14.23, "a": 8.537, "b": 7.199, "c": 13.587, "β": 128.39}, "minus_measured": {"volume": -0.71, "a": -0.144, "b": -0.113, "c": -0.25, "β": -0.11}, "volume_above_measured_percent": -4.8, "vCPU_hours": 0.84, "longest_run": "Our DFT code, LDA single point with band energies (46 atoms, 18 k-points, bands at 47 k-points): 50 s on 16 vCPUs (Intel Xeon)"}], "GGAs": [{"method": "AM05", "program": "VASP 6.6.1", "values": {"volume": 15.5, "a": 8.773, "b": 7.403, "c": 14.056, "β": 128.63}, "minus_measured": {"volume": 0.56, "a": 0.092, "b": 0.091, "c": 0.219, "β": 0.13}, "volume_above_measured_percent": 3.7}, {"method": "BLYP", "program": "our DFT code", "values": {"volume": 16.43, "a": 8.947, "b": 7.542, "c": 14.325, "β": 128.55}, "minus_measured": {"volume": 1.49, "a": 0.266, "b": 0.23, "c": 0.488, "β": 0.05}, "volume_above_measured_percent": 10.0, "vCPU_hours": 1.2, "longest_run": "Our DFT code, BLYP single point with band energies (46 atoms, 18 k-points, bands at 59 k-points): 83 s on 16 vCPUs (Intel Xeon)"}, {"method": "PBE", "program": "VASP 6.6.1", "values": {"volume": 15.84, "a": 8.843, "b": 7.451, "c": 14.153, "β": 128.6}, "minus_measured": {"volume": 0.9, "a": 0.162, "b": 0.139, "c": 0.316, "β": 0.1}, "volume_above_measured_percent": 6.0}, {"method": "PBE", "program": "our DFT code", "values": {"volume": 15.87, "a": 8.85, "b": 7.457, "c": 14.157, "β": 128.61}, "minus_measured": {"volume": 0.93, "a": 0.169, "b": 0.145, "c": 0.32, "β": 0.11}, "volume_above_measured_percent": 6.2, "vCPU_hours": 0.83, "longest_run": "Our DFT code, PBE single point with band energies (46 atoms, 18 k-points, bands at 60 k-points): 65 s on 16 vCPUs (Intel Xeon)"}, {"method": "PBEsol", "program": "our DFT code", "values": {"volume": 15.04, "a": 8.694, "b": 7.328, "c": 13.889, "β": 128.56}, "minus_measured": {"volume": 0.1, "a": 0.013, "b": 0.016, "c": 0.052, "β": 0.06}, "volume_above_measured_percent": 0.7, "vCPU_hours": 1.2, "longest_run": "Our DFT code, PBEsol single point with band energies (46 atoms, 18 k-points, bands at 60 k-points): 2.2 min on 16 vCPUs (Intel Xeon)"}, {"method": "PBEsol", "program": "VASP 6.6.1", "values": {"volume": 15.04, "a": 8.692, "b": 7.325, "c": 13.897, "β": 128.56}, "minus_measured": {"volume": 0.1, "a": 0.011, "b": 0.013, "c": 0.06, "β": 0.06}, "volume_above_measured_percent": 0.7}, {"method": "revPBE", "program": "our DFT code", "values": {"volume": 16.71, "a": 9.01, "b": 7.589, "c": 14.408, "β": 128.7}, "minus_measured": {"volume": 1.77, "a": 0.329, "b": 0.277, "c": 0.571, "β": 0.2}, "volume_above_measured_percent": 11.9, "vCPU_hours": 0.95, "longest_run": "Our DFT code, revPBE single point with band energies (46 atoms, 18 k-points, bands at 58 k-points): 72 s on 16 vCPUs (AMD EPYC)"}, {"method": "RPBE", "program": "our DFT code", "values": {"volume": 16.91, "a": 9.048, "b": 7.614, "c": 14.461, "β": 128.68}, "minus_measured": {"volume": 1.97, "a": 0.367, "b": 0.302, "c": 0.624, "β": 0.18}, "volume_above_measured_percent": 13.1, "vCPU_hours": 1.4, "longest_run": "Our DFT code, RPBE single point (46 atoms, 48 k-points): 1.7 min on 16 vCPUs (Intel Xeon)"}], "GGAs with dispersion forces": [{"method": "BEEF-vdW", "program": "VASP 6.6.1", "values": {"volume": 15.99, "a": 8.89, "b": 7.466, "c": 14.184, "β": 128.61}, "minus_measured": {"volume": 1.05, "a": 0.209, "b": 0.154, "c": 0.347, "β": 0.11}, "volume_above_measured_percent": 7.0}, {"method": "optB86b-vdW", "program": "VASP 6.6.1", "values": {"volume": 15.0, "a": 8.693, "b": 7.307, "c": 13.867, "β": 128.44}, "minus_measured": {"volume": 0.06, "a": 0.012, "b": -0.005, "c": 0.03, "β": -0.06}, "volume_above_measured_percent": 0.4}, {"method": "optB88-vdW", "program": "VASP 6.6.1", "values": {"volume": 15.07, "a": 8.702, "b": 7.32, "c": 13.88, "β": 128.39}, "minus_measured": {"volume": 0.13, "a": 0.021, "b": 0.008, "c": 0.043, "β": -0.11}, "volume_above_measured_percent": 0.8}, {"method": "PBE+D3", "program": "our DFT code", "values": {"volume": 15.21, "a": 8.732, "b": 7.343, "c": 13.934, "β": 128.46}, "minus_measured": {"volume": 0.27, "a": 0.051, "b": 0.031, "c": 0.097, "β": -0.04}, "volume_above_measured_percent": 1.8, "vCPU_hours": 0.7, "longest_run": "Our DFT code, PBE+D3 single point with band energies (46 atoms, 18 k-points, bands at 60 k-points): 62 s on 16 vCPUs (AMD EPYC)"}, {"method": "rev-vdW-DF2", "program": "VASP 6.6.1", "values": {"volume": 15.08, "a": 8.709, "b": 7.322, "c": 13.891, "β": 128.46}, "minus_measured": {"volume": 0.14, "a": 0.028, "b": 0.01, "c": 0.054, "β": -0.04}, "volume_above_measured_percent": 0.9}, {"method": "revPBE+D3", "program": "our DFT code", "values": {"volume": 15.33, "a": 8.756, "b": 7.34, "c": 14.004, "β": 128.41}, "minus_measured": {"volume": 0.39, "a": 0.075, "b": 0.028, "c": 0.167, "β": -0.09}, "volume_above_measured_percent": 2.6, "vCPU_hours": 0.85, "longest_run": "Our DFT code, revPBE+D3 single point with band energies (46 atoms, 18 k-points, bands at 60 k-points): 67 s on 16 vCPUs (Intel Xeon)"}, {"method": "rVV10", "program": "VASP 6.6.1", "values": {"volume": 15.16, "a": 8.722, "b": 7.335, "c": 13.9, "β": 128.34}, "minus_measured": {"volume": 0.22, "a": 0.041, "b": 0.023, "c": 0.063, "β": -0.16}, "volume_above_measured_percent": 1.5}, {"method": "vdW-DF-cx", "program": "VASP 6.6.1", "values": {"volume": 15.03, "a": 8.702, "b": 7.31, "c": 13.894, "β": 128.55}, "minus_measured": {"volume": 0.09, "a": 0.021, "b": -0.002, "c": 0.057, "β": 0.05}, "volume_above_measured_percent": 0.6}, {"method": "vdW-DF2", "program": "VASP 6.6.1", "values": {"volume": 15.89, "a": 8.863, "b": 7.451, "c": 14.124, "β": 128.39}, "minus_measured": {"volume": 0.95, "a": 0.182, "b": 0.139, "c": 0.287, "β": -0.11}, "volume_above_measured_percent": 6.4}, {"method": "vdW-DF3-opt2", "program": "VASP 6.6.1", "values": {"volume": 14.93, "a": 8.675, "b": 7.301, "c": 13.841, "β": 128.4}, "minus_measured": {"volume": -0.01, "a": -0.006, "b": -0.011, "c": 0.004, "β": -0.1}, "volume_above_measured_percent": -0.1}], "meta-GGAs": [{"method": "LAK", "program": "VASP 6.6.1", "values": {"volume": 15.08, "a": 8.693, "b": 7.323, "c": 13.888, "β": 128.3}, "minus_measured": {"volume": 0.14, "a": 0.012, "b": 0.011, "c": 0.051, "β": -0.2}, "volume_above_measured_percent": 0.9}, {"method": "MS2", "program": "VASP 6.6.1", "values": {"volume": 15.17, "a": 8.719, "b": 7.337, "c": 13.947, "β": 128.56}, "minus_measured": {"volume": 0.23, "a": 0.038, "b": 0.025, "c": 0.11, "β": 0.06}, "volume_above_measured_percent": 1.5}, {"method": "revTPSS", "program": "VASP 6.6.1", "values": {"volume": 15.53, "a": 8.789, "b": 7.404, "c": 14.071, "β": 128.72}, "minus_measured": {"volume": 0.59, "a": 0.108, "b": 0.092, "c": 0.234, "β": 0.22}, "volume_above_measured_percent": 3.9}, {"method": "r²SCAN", "program": "our DFT code", "values": {"volume": 15.16, "a": 8.716, "b": 7.334, "c": 13.935, "β": 128.48}, "minus_measured": {"volume": 0.22, "a": 0.035, "b": 0.022, "c": 0.098, "β": -0.02}, "volume_above_measured_percent": 1.4, "vCPU_hours": 1.2, "longest_run": "Our DFT code, r²SCAN single point with band energies (46 atoms, 18 k-points, bands at 21 k-points): 94 s on 16 vCPUs (Intel Xeon)"}, {"method": "r²SCAN", "program": "VASP 6.6.1", "values": {"volume": 15.15, "a": 8.716, "b": 7.329, "c": 13.938, "β": 128.49}, "minus_measured": {"volume": 0.21, "a": 0.035, "b": 0.017, "c": 0.101, "β": -0.01}, "volume_above_measured_percent": 1.4}, {"method": "r²SCAN", "program": "ABINIT 10.8.3", "values": {"volume": 15.27, "a": 8.735, "b": 7.351, "c": 13.969, "β": 128.47}, "minus_measured": {"volume": 0.33, "a": 0.054, "b": 0.039, "c": 0.132, "β": -0.03}, "volume_above_measured_percent": 2.2}, {"method": "r²SCAN+D3", "program": "our DFT code", "values": {"volume": 14.88, "a": 8.664, "b": 7.289, "c": 13.835, "β": 128.42}, "minus_measured": {"volume": -0.06, "a": -0.017, "b": -0.023, "c": -0.002, "β": -0.08}, "volume_above_measured_percent": -0.4, "vCPU_hours": 1.2, "longest_run": "Our DFT code, r²SCAN+D3 single point (46 atoms, 75 k-points): 2.0 min on 16 vCPUs (Intel Xeon)"}, {"method": "r²SCAN+D4", "program": "our DFT code", "values": {"volume": 14.93, "a": 8.672, "b": 7.296, "c": 13.853, "β": 128.43}, "minus_measured": {"volume": -0.01, "a": -0.009, "b": -0.016, "c": 0.016, "β": -0.07}, "volume_above_measured_percent": -0.1, "vCPU_hours": 1.5, "longest_run": "Our DFT code, r²SCAN+D4 single point with band energies (46 atoms, 18 k-points, bands at 60 k-points): 2.3 min on 16 vCPUs (Intel Xeon)"}, {"method": "r²SCAN+rVV10", "program": "our DFT code", "values": {"volume": 14.79, "a": 8.649, "b": 7.273, "c": 13.799, "β": 128.39}, "minus_measured": {"volume": -0.15, "a": -0.032, "b": -0.039, "c": -0.038, "β": -0.11}, "volume_above_measured_percent": -1.0, "vCPU_hours": 1.3, "longest_run": "Our DFT code, r²SCAN+rVV10 relaxation (46 atoms, 18 k-points, 8 steps): 96 s on 16 vCPUs (Intel Xeon)"}], "hybrid functionals": [{"method": "B3LYP", "program": "our DFT code", "values": {"volume": 15.91, "a": 8.838, "b": 7.459, "c": 14.184, "β": 128.51}, "minus_measured": {"volume": 0.97, "a": 0.157, "b": 0.147, "c": 0.347, "β": 0.01}, "volume_above_measured_percent": 6.5, "vCPU_hours": 3.9, "longest_run": "Our DFT code, B3LYP relaxation (46 atoms, 8 k-points, 9 steps): 6.0 min on 16 vCPUs (Intel Xeon)"}, {"method": "HSE06", "program": "our DFT code", "values": {"volume": 15.47, "a": 8.763, "b": 7.391, "c": 14.05, "β": 128.54}, "minus_measured": {"volume": 0.53, "a": 0.082, "b": 0.079, "c": 0.213, "β": 0.04}, "volume_above_measured_percent": 3.5, "vCPU_hours": 2.5, "longest_run": "Our DFT code, r²SCAN single point with band energies (46 atoms, 18 k-points, bands at 60 k-points): 2.1 min on 16 vCPUs (Intel Xeon)"}, {"method": "HSE06", "program": "VASP 6.6.1", "values": {"volume": 15.45, "a": 8.759, "b": 7.391, "c": 14.038, "β": 128.57}, "minus_measured": {"volume": 0.51, "a": 0.078, "b": 0.079, "c": 0.201, "β": 0.07}, "volume_above_measured_percent": 3.4}, {"method": "HSE06+D3", "program": "our DFT code", "values": {"volume": 14.73, "a": 8.629, "b": 7.261, "c": 13.796, "β": 128.36}, "minus_measured": {"volume": -0.21, "a": -0.052, "b": -0.051, "c": -0.041, "β": -0.14}, "volume_above_measured_percent": -1.4, "vCPU_hours": 2.5, "longest_run": "Our DFT code, HSE06+D3 relaxation (46 atoms, 8 k-points, 8 steps): 2.6 min on 16 vCPUs (Intel Xeon)"}, {"method": "HSEsol", "program": "our DFT code", "values": {"volume": 14.87, "a": 8.648, "b": 7.293, "c": 13.853, "β": 128.49}, "minus_measured": {"volume": -0.07, "a": -0.033, "b": -0.019, "c": 0.016, "β": -0.01}, "volume_above_measured_percent": -0.5, "vCPU_hours": 11, "longest_run": "Our DFT code, HSEsol relaxation (46 atoms, 8 k-points, 10 steps): 32 min on 16 vCPUs (AMD EPYC)"}, {"method": "PBE0", "program": "our DFT code", "values": {"volume": 15.45, "a": 8.758, "b": 7.388, "c": 14.045, "β": 128.54}, "minus_measured": {"volume": 0.51, "a": 0.077, "b": 0.076, "c": 0.208, "β": 0.04}, "volume_above_measured_percent": 3.4, "vCPU_hours": 2.9, "longest_run": "Our DFT code, PBE0 relaxation (46 atoms, 8 k-points, 8 steps): 3.2 min on 16 vCPUs (Intel Xeon)"}, {"method": "r²SCAN0", "program": "our DFT code", "values": {"volume": 15.0, "a": 8.677, "b": 7.307, "c": 13.899, "β": 128.45}, "minus_measured": {"volume": 0.06, "a": -0.004, "b": -0.005, "c": 0.062, "β": -0.05}, "volume_above_measured_percent": 0.4, "vCPU_hours": 3.1, "longest_run": "Our DFT code, r²SCAN0 relaxation (46 atoms, 8 k-points, 8 steps): 2.8 min on 16 vCPUs (AMD EPYC)"}, {"method": "r²SCANh", "program": "our DFT code", "values": {"volume": 15.1, "a": 8.699, "b": 7.325, "c": 13.917, "β": 128.46}, "minus_measured": {"volume": 0.16, "a": 0.018, "b": 0.013, "c": 0.08, "β": -0.04}, "volume_above_measured_percent": 1.0, "vCPU_hours": 3.2, "longest_run": "Our DFT code, r²SCANh relaxation (46 atoms, 8 k-points, 7 steps): 3.5 min on 16 vCPUs (AMD EPYC)"}]}, "without_a_value": [{"methods": ["SCAN in VASP"], "why": "Our set-up doesn't run it."}, {"methods": ["r²SCAN-L in VASP"], "why": "Our set-up doesn't run it."}, {"methods": ["OFR2 in VASP"], "why": "Our set-up doesn't run it."}]}